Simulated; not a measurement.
{"formula": "W", "space_group": "Im-3m", "property": "Sommerfeld coefficient", "units": {"Sommerfeld coefficient": "mJ/(mol K²)"}, "notes": ["A measured coefficient includes the enhancement of the electrons' mass by phonons and by spin fluctuations.", "The measured volume is a single paper's, mostly at room temperature, and other papers' can differ from it by 1 or 2%.", "A value from a ground state's bands leaves out spin–orbit coupling.", "The starting structure is a measured one from the Crystallography Open Database, with 1 atom in the primitive cell.", "A method without structure_from relaxed the crystal itself. Its time sums all of its runs on this crystal, with any search of magnetic orders. A method with structure_from starts from that ground state, whose runs its time leaves out, and so does one with relaxed_again_from, which then relaxes the crystal by its own method. Runs on elements and free atoms, which many crystals share, are mostly left out too. Machines differ, so like runs' times can differ severalfold. K-points are counted before symmetry."], "measured": [{"quantity": "Sommerfeld coefficient", "value": 1.01, "conditions": "from 0.35 to 25 K, from the heat capacity", "source": "Triplett et al., Journal of Low Temperature Physics, 1973"}], "calculated": {"the local density approximation": [{"method": "LDA's bands alone, averaged over about 0.1 eV", "program": "our DFT code", "values": {"Sommerfeld coefficient": 1.07}, "minus_measured": {"Sommerfeld coefficient": 0.06}, "volume_above_measured_percent": -2.8, "vCPU_hours": 0.011, "longest_run": "Our DFT code, LDA relaxation (1 atom, 24×24×24 k-mesh, 4 steps): 3 s on 4 vCPUs (AMD EPYC)"}], "GGAs": [{"method": "AM05's bands alone, averaged over about 0.1 eV", "program": "VASP 6.6.1", "values": {"Sommerfeld coefficient": 0.987}, "minus_measured": {"Sommerfeld coefficient": -0.023}, "volume_above_measured_percent": -1.7}, {"method": "BLYP's bands alone, averaged over about 0.1 eV", "program": "our DFT code", "values": {"Sommerfeld coefficient": 1.11}, "minus_measured": {"Sommerfeld coefficient": 0.1}, "volume_above_measured_percent": 5.3, "vCPU_hours": 0.016, "longest_run": "Our DFT code, BLYP relaxation (1 atom, 24×24×24 k-mesh, 4 steps): 4 s on 4 vCPUs (AMD EPYC)"}, {"method": "PBE's bands alone, averaged over about 0.1 eV", "program": "our DFT code", "values": {"Sommerfeld coefficient": 1.03}, "minus_measured": {"Sommerfeld coefficient": 0.02}, "volume_above_measured_percent": 1.8, "vCPU_hours": 0.014, "longest_run": "Our DFT code, PBE relaxation (1 atom, 24×24×24 k-mesh, 4 steps): 6 s on 4 vCPUs (Intel Xeon)"}, {"method": "PBEsol's bands alone, averaged over about 0.1 eV", "program": "our DFT code", "values": {"Sommerfeld coefficient": 1.03}, "minus_measured": {"Sommerfeld coefficient": 0.02}, "volume_above_measured_percent": -1.0, "vCPU_hours": 0.014, "longest_run": "Our DFT code, PBEsol relaxation (1 atom, 24×24×24 k-mesh, 4 steps): 4 s on 4 vCPUs (AMD EPYC)"}, {"method": "revPBE's bands alone, averaged over about 0.1 eV", "program": "our DFT code", "values": {"Sommerfeld coefficient": 1.02}, "minus_measured": {"Sommerfeld coefficient": 0.01}, "volume_above_measured_percent": 2.7, "vCPU_hours": 0.016, "longest_run": "Our DFT code, revPBE relaxation (1 atom, 18×18×18 k-mesh, 5 steps): 7 s on 4 vCPUs (Intel Xeon)"}, {"method": "RPBE's bands alone, averaged over about 0.1 eV", "program": "our DFT code", "values": {"Sommerfeld coefficient": 1.01}, "minus_measured": {"Sommerfeld coefficient": 0.0}, "volume_above_measured_percent": 3.0, "vCPU_hours": 0.018, "longest_run": "Our DFT code, RPBE relaxation (1 atom, 18×18×18 k-mesh, 6 steps): 8 s on 4 vCPUs (Intel Xeon)"}], "GGAs with dispersion forces": [{"method": "BEEF-vdW's bands alone, averaged over about 0.1 eV", "program": "VASP 6.6.1", "values": {"Sommerfeld coefficient": 0.98}, "minus_measured": {"Sommerfeld coefficient": -0.03}, "volume_above_measured_percent": 1.9}, {"method": "optB86b-vdW's bands alone, averaged over about 0.1 eV", "program": "VASP 6.6.1", "values": {"Sommerfeld coefficient": 1.02}, "minus_measured": {"Sommerfeld coefficient": 0.01}, "volume_above_measured_percent": 0.1}, {"method": "optB88-vdW's bands alone, averaged over about 0.1 eV", "program": "VASP 6.6.1", "values": {"Sommerfeld coefficient": 1.05}, "minus_measured": {"Sommerfeld coefficient": 0.04}, "volume_above_measured_percent": 1.5}, {"method": "PBE+D3's bands alone, averaged over about 0.1 eV", "program": "our DFT code", "values": {"Sommerfeld coefficient": 1.02}, "minus_measured": {"Sommerfeld coefficient": 0.01}, "volume_above_measured_percent": -0.5, "vCPU_hours": 0.016, "longest_run": "Our DFT code, PBE+D3 relaxation (1 atom, 24×24×24 k-mesh, 4 steps): 6 s on 4 vCPUs (Intel Xeon)"}, {"method": "rev-vdW-DF2's bands alone, averaged over about 0.1 eV", "program": "VASP 6.6.1", "values": {"Sommerfeld coefficient": 1.02}, "minus_measured": {"Sommerfeld coefficient": 0.01}, "volume_above_measured_percent": 0.3}, {"method": "revPBE+D3's bands alone, averaged over about 0.1 eV", "program": "our DFT code", "values": {"Sommerfeld coefficient": 1.01}, "minus_measured": {"Sommerfeld coefficient": 0.0}, "volume_above_measured_percent": -1.5, "vCPU_hours": 0.017, "longest_run": "Our DFT code, revPBE+D3 relaxation (1 atom, 24×24×24 k-mesh, 4 steps): 6 s on 4 vCPUs (Intel Xeon)"}, {"method": "rVV10's bands alone, averaged over about 0.1 eV", "program": "VASP 6.6.1", "values": {"Sommerfeld coefficient": 0.995}, "minus_measured": {"Sommerfeld coefficient": -0.015}, "volume_above_measured_percent": 3.8}, {"method": "vdW-DF-cx's bands alone, averaged over about 0.1 eV", "program": "VASP 6.6.1", "values": {"Sommerfeld coefficient": 1.01}, "minus_measured": {"Sommerfeld coefficient": 0.0}, "volume_above_measured_percent": -0.8}, {"method": "vdW-DF2's bands alone, averaged over about 0.1 eV", "program": "VASP 6.6.1", "values": {"Sommerfeld coefficient": 1.07}, "minus_measured": {"Sommerfeld coefficient": 0.06}, "volume_above_measured_percent": 7.4}, {"method": "vdW-DF3-opt2's bands alone, averaged over about 0.1 eV", "program": "VASP 6.6.1", "values": {"Sommerfeld coefficient": 1.02}, "minus_measured": {"Sommerfeld coefficient": 0.01}, "volume_above_measured_percent": 0.1}], "meta-GGAs": [{"method": "LAK's bands alone, averaged over about 0.1 eV", "program": "VASP 6.6.1", "values": {"Sommerfeld coefficient": 0.722}, "minus_measured": {"Sommerfeld coefficient": -0.288}, "volume_above_measured_percent": 3.3}, {"method": "MS2's bands alone, averaged over about 0.1 eV", "program": "VASP 6.6.1", "values": {"Sommerfeld coefficient": 0.983}, "minus_measured": {"Sommerfeld coefficient": -0.027}, "volume_above_measured_percent": -1.6}, {"method": "OFR2's bands alone, averaged over about 0.1 eV", "program": "VASP 6.6.1", "values": {"Sommerfeld coefficient": 0.967}, "minus_measured": {"Sommerfeld coefficient": -0.043}, "volume_above_measured_percent": -1.0}, {"method": "revTPSS's bands alone, averaged over about 0.1 eV", "program": "VASP 6.6.1", "values": {"Sommerfeld coefficient": 0.964}, "minus_measured": {"Sommerfeld coefficient": -0.046}, "volume_above_measured_percent": -1.3}, {"method": "r²SCAN's bands alone, averaged over about 0.1 eV", "program": "our DFT code", "values": {"Sommerfeld coefficient": 0.885}, "minus_measured": {"Sommerfeld coefficient": -0.125}, "volume_above_measured_percent": 0.4, "vCPU_hours": 0.038, "longest_run": "Our DFT code, r²SCAN relaxation (1 atom, 24×24×24 k-mesh, 4 steps): 20 s on 4 vCPUs (Intel Xeon)"}, {"method": "r²SCAN's bands alone, averaged over about 0.1 eV", "program": "VASP 6.6.1", "values": {"Sommerfeld coefficient": 0.864}, "minus_measured": {"Sommerfeld coefficient": -0.146}, "volume_above_measured_percent": 0.2}, {"method": "r²SCAN+D3's bands alone, averaged over about 0.1 eV", "program": "our DFT code", "values": {"Sommerfeld coefficient": 0.886}, "minus_measured": {"Sommerfeld coefficient": -0.124}, "volume_above_measured_percent": -0.7, "vCPU_hours": 0.02, "longest_run": "Our DFT code, r²SCAN+D3 relaxation (1 atom, 24×24×24 k-mesh, 4 steps): 5 s on 4 vCPUs (AMD EPYC)"}, {"method": "r²SCAN+D4's bands alone, averaged over about 0.1 eV", "program": "our DFT code", "values": {"Sommerfeld coefficient": 0.886}, "minus_measured": {"Sommerfeld coefficient": -0.124}, "volume_above_measured_percent": -0.2, "vCPU_hours": 0.018, "longest_run": "Our DFT code, r²SCAN+D4 relaxation (1 atom, 24×24×24 k-mesh, 4 steps): 5 s on 4 vCPUs (AMD EPYC)"}, {"method": "r²SCAN+rVV10's bands alone, averaged over about 0.1 eV", "program": "our DFT code", "values": {"Sommerfeld coefficient": 0.884}, "minus_measured": {"Sommerfeld coefficient": -0.126}, "volume_above_measured_percent": -0.4, "vCPU_hours": 0.027, "longest_run": "Our DFT code, r²SCAN+rVV10 relaxation (1 atom, 18×18×18 k-mesh, 5 steps): 10 s on 4 vCPUs (Intel Xeon)"}, {"method": "SCAN's bands alone, averaged over about 0.1 eV", "program": "VASP 6.6.1", "values": {"Sommerfeld coefficient": 0.965}, "minus_measured": {"Sommerfeld coefficient": -0.045}, "volume_above_measured_percent": -1.5}]}, "without_a_value": [{"methods": ["PBE+U in our DFT code"], "why": "Our set-up doesn't run it: PBE+U's Hubbard U and elements' energies were fitted to oxides, and don't hold in an alloy."}]}